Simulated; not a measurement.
{"formula": "RbClO3", "space_group": "R3m", "property": "cell", "units": {"volume": "Å³ per atom", "a": "Å", "c": "Å"}, "notes": ["The measured volume is a single paper's, mostly at room temperature, and other papers' can differ from it by 1 or 2%.", "A calculated cell leaves out zero-point and thermal expansion, unless its method names them.", "The starting structure is a measured one from the Crystallography Open Database, with 5 atoms in the primitive cell.", "A method without structure_from relaxed the crystal itself. Its time sums all of its runs on this crystal, with any search of magnetic orders. A method with structure_from starts from that ground state, whose runs its time leaves out, and so does one with relaxed_again_from, which then relaxes the crystal by its own method. Runs on elements and free atoms, which many crystals share, are mostly left out too. Machines differ, so like runs' times can differ severalfold. K-points are counted before symmetry."], "caution": "Some of these results are doubtful; see the notes after them.", "measured": [{"quantity": "volume", "value": 17.51, "conditions": "at an unlisted temperature", "source": "Brunton, Materials Research Bulletin 8, 791, 1973; COD 1524107"}, {"quantity": "a", "value": 6.092, "conditions": "at an unlisted temperature", "source": "Brunton, Materials Research Bulletin 8, 791, 1973; COD 1524107"}, {"quantity": "c", "value": 8.173, "conditions": "at an unlisted temperature", "source": "Brunton, Materials Research Bulletin 8, 791, 1973; COD 1524107"}], "calculated": {"the local density approximation": [{"method": "LDA", "program": "our DFT code", "values": {"volume": 15.5, "a": 5.877, "c": 7.77}, "minus_measured": {"volume": -2.01, "a": -0.215, "c": -0.403}, "volume_above_measured_percent": -11.5, "vCPU_hours": 0.031, "longest_run": "Our DFT code, LDA single point with band energies (5 atoms, 112 k-points, bands at 101 k-points): 8 s on 4 vCPUs (Intel Xeon)"}], "GGAs": [{"method": "AM05", "program": "VASP 6.6.1", "caution": "Some of these results are doubtful; see the notes after them.", "values": {"volume": 19.95, "a": 5.985, "c": 9.646}, "minus_measured": {"volume": 2.44, "a": -0.107, "c": 1.473}, "volume_above_measured_percent": 13.9}, {"method": "BLYP", "program": "our DFT code", "caution": "Some of these results are doubtful; see the notes after them.", "values": {"volume": 21.46, "a": 6.092, "c": 10.017}, "minus_measured": {"volume": 3.95, "a": 0.0, "c": 1.844}, "volume_above_measured_percent": 22.5, "vCPU_hours": 0.042, "longest_run": "Our DFT code, BLYP relaxation (5 atoms, 108 k-points, 11 steps): 9 s on 4 vCPUs (Intel Xeon)"}, {"method": "PBE", "program": "our DFT code", "values": {"volume": 20.1, "a": 6.046, "c": 9.524}, "minus_measured": {"volume": 2.59, "a": -0.046, "c": 1.351}, "volume_above_measured_percent": 14.8, "vCPU_hours": 0.038, "longest_run": "Our DFT code, PBE relaxation (5 atoms, 108 k-points, 9 steps): 7 s on 4 vCPUs (Intel Xeon)"}, {"method": "PBEsol", "program": "our DFT code", "values": {"volume": 17.57, "a": 6.005, "c": 8.439}, "minus_measured": {"volume": 0.06, "a": -0.087, "c": 0.266}, "volume_above_measured_percent": 0.3, "vCPU_hours": 0.036, "longest_run": "Our DFT code, PBEsol single point with band energies (5 atoms, 108 k-points, bands at 102 k-points): 8 s on 4 vCPUs (Intel Xeon)"}, {"method": "revPBE", "program": "our DFT code", "caution": "Some of these results are doubtful; see the notes after them.", "values": {"volume": 23.26, "a": 6.142, "c": 10.68}, "minus_measured": {"volume": 5.75, "a": 0.05, "c": 2.507}, "volume_above_measured_percent": 32.8, "vCPU_hours": 0.043, "longest_run": "Our DFT code, revPBE relaxation (5 atoms, 108 k-points, 11 steps): 9 s on 4 vCPUs (Intel Xeon)"}, {"method": "RPBE", "program": "our DFT code", "caution": "Some of these results are doubtful; see the notes after them.", "values": {"volume": 23.48, "a": 6.164, "c": 10.703}, "minus_measured": {"volume": 5.97, "a": 0.072, "c": 2.53}, "volume_above_measured_percent": 34.1, "vCPU_hours": 0.043, "longest_run": "Our DFT code, RPBE relaxation (5 atoms, 108 k-points, 11 steps): 9 s on 4 vCPUs (Intel Xeon)"}], "GGAs with dispersion forces": [{"method": "BEEF-vdW", "program": "VASP 6.6.1", "values": {"volume": 19.7, "a": 6.209, "c": 8.851}, "minus_measured": {"volume": 2.19, "a": 0.117, "c": 0.678}, "volume_above_measured_percent": 12.5}, {"method": "optB86b-vdW", "program": "VASP 6.6.1", "values": {"volume": 17.05, "a": 6.047, "c": 8.079}, "minus_measured": {"volume": -0.46, "a": -0.045, "c": -0.094}, "volume_above_measured_percent": -2.6}, {"method": "optB88-vdW", "program": "VASP 6.6.1", "values": {"volume": 16.98, "a": 6.044, "c": 8.051}, "minus_measured": {"volume": -0.53, "a": -0.048, "c": -0.122}, "volume_above_measured_percent": -3.0}, {"method": "PBE+D3", "program": "our DFT code", "values": {"volume": 18.0, "a": 6.087, "c": 8.414}, "minus_measured": {"volume": 0.49, "a": -0.005, "c": 0.241}, "volume_above_measured_percent": 2.8, "vCPU_hours": 0.036, "longest_run": "Our DFT code, PBE+D3 single point with band energies (5 atoms, 108 k-points, bands at 102 k-points): 9 s on 4 vCPUs (Intel Xeon)"}, {"method": "rev-vdW-DF2", "program": "VASP 6.6.1", "values": {"volume": 17.2, "a": 6.054, "c": 8.129}, "minus_measured": {"volume": -0.31, "a": -0.038, "c": -0.044}, "volume_above_measured_percent": -1.8}, {"method": "revPBE+D3", "program": "our DFT code", "values": {"volume": 18.81, "a": 6.187, "c": 8.512}, "minus_measured": {"volume": 1.3, "a": 0.095, "c": 0.339}, "volume_above_measured_percent": 7.4, "vCPU_hours": 0.038, "longest_run": "Our DFT code, revPBE+D3 single point with band energies (5 atoms, 108 k-points, bands at 102 k-points): 8 s on 4 vCPUs (Intel Xeon)"}, {"method": "rVV10", "program": "VASP 6.6.1", "values": {"volume": 17.05, "a": 6.041, "c": 8.093}, "minus_measured": {"volume": -0.46, "a": -0.051, "c": -0.08}, "volume_above_measured_percent": -2.6}, {"method": "vdW-DF-cx", "program": "VASP 6.6.1", "values": {"volume": 17.41, "a": 6.068, "c": 8.189}, "minus_measured": {"volume": -0.1, "a": -0.024, "c": 0.016}, "volume_above_measured_percent": -0.6}, {"method": "vdW-DF2", "program": "VASP 6.6.1", "values": {"volume": 18.21, "a": 6.149, "c": 8.345}, "minus_measured": {"volume": 0.7, "a": 0.057, "c": 0.172}, "volume_above_measured_percent": 4.0}, {"method": "vdW-DF3-opt2", "program": "VASP 6.6.1", "values": {"volume": 16.81, "a": 6.023, "c": 8.027}, "minus_measured": {"volume": -0.7, "a": -0.069, "c": -0.146}, "volume_above_measured_percent": -4.0}], "meta-GGAs": [{"method": "LAK", "program": "VASP 6.6.1", "values": {"volume": 16.71, "a": 6.021, "c": 7.981}, "minus_measured": {"volume": -0.8, "a": -0.071, "c": -0.192}, "volume_above_measured_percent": -4.6}, {"method": "MS2", "program": "VASP 6.6.1", "values": {"volume": 17.59, "a": 6.074, "c": 8.258}, "minus_measured": {"volume": 0.08, "a": -0.018, "c": 0.085}, "volume_above_measured_percent": 0.4}, {"method": "revTPSS", "program": "VASP 6.6.1", "values": {"volume": 19.45, "a": 6.041, "c": 9.231}, "minus_measured": {"volume": 1.94, "a": -0.051, "c": 1.058}, "volume_above_measured_percent": 11.0}, {"method": "r²SCAN", "program": "our DFT code", "values": {"volume": 17.3, "a": 6.077, "c": 8.113}, "minus_measured": {"volume": -0.21, "a": -0.015, "c": -0.06}, "volume_above_measured_percent": -1.2, "vCPU_hours": 0.037, "longest_run": "Our DFT code, r²SCAN single point with band energies (5 atoms, 108 k-points, bands at 101 k-points): 9 s on 4 vCPUs (Intel Xeon)"}, {"method": "r²SCAN+D3", "program": "our DFT code", "values": {"volume": 16.83, "a": 6.041, "c": 7.986}, "minus_measured": {"volume": -0.68, "a": -0.051, "c": -0.187}, "volume_above_measured_percent": -3.9, "vCPU_hours": 0.036, "longest_run": "Our DFT code, r²SCAN+D3 single point with band energies (5 atoms, 108 k-points, bands at 101 k-points): 8 s on 4 vCPUs (Intel Xeon)"}, {"method": "r²SCAN+D4", "program": "our DFT code", "values": {"volume": 16.96, "a": 6.05, "c": 8.025}, "minus_measured": {"volume": -0.55, "a": -0.042, "c": -0.148}, "volume_above_measured_percent": -3.2, "vCPU_hours": 0.039, "longest_run": "Our DFT code, r²SCAN+D4 single point with band energies (5 atoms, 108 k-points, bands at 101 k-points): 9 s on 4 vCPUs (Intel Xeon)"}, {"method": "r²SCAN+rVV10", "program": "our DFT code", "values": {"volume": 16.54, "a": 6.022, "c": 7.898}, "minus_measured": {"volume": -0.97, "a": -0.07, "c": -0.275}, "volume_above_measured_percent": -5.6, "vCPU_hours": 0.041, "longest_run": "Our DFT code, r²SCAN+rVV10 relaxation (5 atoms, 108 k-points, 9 steps): 9 s on 4 vCPUs (Intel Xeon)"}], "hybrid functionals": [{"method": "B3LYP", "program": "our DFT code", "values": {"volume": 20.0, "a": 6.045, "c": 9.479}, "minus_measured": {"volume": 2.49, "a": -0.047, "c": 1.306}, "volume_above_measured_percent": 14.2, "vCPU_hours": 0.19, "longest_run": "Our DFT code, B3LYP relaxation (5 atoms, 32 k-points, 10 steps): 18 s on 16 vCPUs (AMD EPYC)"}, {"method": "HSE06", "program": "our DFT code", "values": {"volume": 19.04, "a": 6.033, "c": 9.057}, "minus_measured": {"volume": 1.53, "a": -0.059, "c": 0.884}, "volume_above_measured_percent": 8.7, "vCPU_hours": 0.16, "longest_run": "Our DFT code, HSE06 relaxation (5 atoms, 32 k-points, 10 steps): 17 s on 16 vCPUs (AMD EPYC)"}, {"method": "HSE06+D3", "program": "our DFT code", "values": {"volume": 17.02, "a": 6.022, "c": 8.13}, "minus_measured": {"volume": -0.49, "a": -0.07, "c": -0.043}, "volume_above_measured_percent": -2.8, "vCPU_hours": 0.12, "longest_run": "Our DFT code, HSE06+D3 relaxation (5 atoms, 50 k-points, 7 steps): 11 s on 16 vCPUs (Intel Xeon)"}, {"method": "HSEsol", "program": "our DFT code", "values": {"volume": 17.12, "a": 6.017, "c": 8.191}, "minus_measured": {"volume": -0.39, "a": -0.075, "c": 0.018}, "volume_above_measured_percent": -2.2, "vCPU_hours": 0.14, "longest_run": "Our DFT code, HSEsol relaxation (5 atoms, 32 k-points, 5 steps): 14 s on 16 vCPUs (AMD EPYC)"}, {"method": "PBE0", "program": "our DFT code", "values": {"volume": 19.0, "a": 6.03, "c": 9.049}, "minus_measured": {"volume": 1.49, "a": -0.062, "c": 0.876}, "volume_above_measured_percent": 8.5, "vCPU_hours": 0.22, "longest_run": "Our DFT code, PBE0 relaxation (5 atoms, 32 k-points, 2 steps): 22 s on 16 vCPUs (Intel Xeon)"}, {"method": "r²SCAN0", "program": "our DFT code", "values": {"volume": 17.16, "a": 6.067, "c": 8.073}, "minus_measured": {"volume": -0.35, "a": -0.025, "c": -0.1}, "volume_above_measured_percent": -2.0, "vCPU_hours": 0.13, "longest_run": "Our DFT code, r²SCAN0 relaxation (5 atoms, 32 k-points, 6 steps): 14 s on 16 vCPUs (Intel Xeon)"}, {"method": "r²SCANh", "program": "our DFT code", "values": {"volume": 17.25, "a": 6.075, "c": 8.092}, "minus_measured": {"volume": -0.26, "a": -0.017, "c": -0.081}, "volume_above_measured_percent": -1.5, "vCPU_hours": 0.14, "longest_run": "Our DFT code, r²SCANh single point (5 atoms, 54 k-points): 14 s on 16 vCPUs (Intel Xeon)"}]}, "without_a_value": [{"methods": ["SCAN in VASP"], "why": "Our set-up doesn't run it."}, {"methods": ["r²SCAN-L in VASP"], "why": "Our set-up doesn't run it."}, {"methods": ["OFR2 in VASP"], "why": "Our set-up doesn't run it."}], "notes_on_the_results": {"notes_on_several_methods": [{"methods": ["AM05", "BLYP", "revPBE", "RPBE"], "note": "Its relaxation moved far from the starting structure, so its bonding may differ from the real crystal's."}]}}